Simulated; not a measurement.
{"formula": "MoO3", "space_group": "Pnma", "property": "formation and cohesive energy", "units": {"formation energy": "eV per atom", "cohesive energy": "eV per atom"}, "notes": ["A measured enthalpy of formation is usually for about 298 K, and from the elements in their standard states. It includes zero-point motion and the heat that the compound and its elements take up from 0 K, which a calculated formation energy leaves out.", "The measured volume is a single paper's, mostly at room temperature, and other papers' can differ from it by 1 or 2%.", "The starting structure is a measured one from the Crystallography Open Database, with 16 atoms in the primitive cell.", "The ground states with a U are in PBE+U (U = 4.38 eV on Mo).", "A method without structure_from relaxed the crystal itself. Its time sums all of its runs on this crystal, with any search of magnetic orders. A method with structure_from starts from that ground state, whose runs its time leaves out, and so does one with relaxed_again_from, which then relaxes the crystal by its own method. Runs on elements and free atoms, which many crystals share, are mostly left out too. Machines differ, so like runs' times can differ severalfold. K-points are counted before symmetry."], "caution": "Some of these results are doubtful; see the notes after them.", "measured": [{"quantity": "enthalpy of formation", "value": -1.931, "conditions": "at room temperature, taken here to be of the form with space group Pnma", "source": "quoted by Friedrich et al., arXiv:1811.08952, 2018"}, {"quantity": "cohesive energy", "value": 5.57, "conditions": "as an enthalpy, which we made from the first enthalpy of formation above and the elements' measured enthalpies of atomisation at 298 K", "source": "for the elements, McBride et al., NASA Glenn Coefficients for Calculating Thermodynamic Properties of Individual Species, 2002; Cox et al., CODATA Key Values for Thermodynamics, 1989", "remark": "Vibrations, and the free atoms' spin–orbit coupling, usually put such a value below the cohesive energy that is calculated without them, most of all with light or with heavy elements."}], "calculated": {"learned potentials": [{"method": "PET-MAD (a learned potential that was trained on r²SCAN), at its own relaxed structure and not DFT's", "program": "UPET 0.3.1; MACE 0.3.16; ASE 3.30", "values": {"formation energy": -2.028}, "minus_measured": {"formation energy": -0.097}, "vCPU_hours": 1.8, "longest_run": "The learned potentials MACE-MPA-0, PET-MAD, PET-OMat and PET-OMATPES, relaxation in each (140 atoms): 7.3 min on 4 vCPUs (AMD EPYC)", "time_is_shared_with": ["PET-OMATPES"]}, {"method": "PET-OMATPES (a learned potential that was trained on r²SCAN), at its own relaxed structure and not DFT's", "program": "UPET 0.3.1; MACE 0.3.16; ASE 3.30", "values": {"formation energy": -2.04}, "minus_measured": {"formation energy": -0.109}, "vCPU_hours": 1.8, "longest_run": "The learned potentials MACE-MPA-0, PET-MAD, PET-OMat and PET-OMATPES, relaxation in each (140 atoms): 7.3 min on 4 vCPUs (AMD EPYC)", "time_is_shared_with": ["PET-MAD"]}], "the local density approximation": [{"method": "LDA", "program": "our DFT code", "notes": ["Its PAW files were made for PBE, and in tests two programs' LDA formation energies typically differed by 0.01 eV per atom, and by 0.02 in oxides."], "values": {"formation energy": -2.182}, "minus_measured": {"formation energy": -0.251}, "volume_above_measured_percent": -5.5, "vCPU_hours": 0.091, "longest_run": "Our DFT code, LDA relaxation (16 atoms, 50 k-points, 15 steps): 39 s on 4 vCPUs (AMD EPYC)"}], "GGAs": [{"method": "BLYP", "program": "our DFT code", "caution": "Some of these results are doubtful; see the notes after them.", "values": {"formation energy": -2.07}, "minus_measured": {"formation energy": -0.139}, "volume_above_measured_percent": 62.9, "vCPU_hours": 0.45, "longest_run": "Our DFT code, BLYP relaxation (16 atoms, 40 k-points, 33 steps): 3.5 min on 4 vCPUs (AMD EPYC)"}, {"method": "PBE", "program": "our DFT code", "caution": "Some of these results are doubtful; see the notes after them.", "values": {"formation energy": -1.914}, "minus_measured": {"formation energy": 0.017}, "volume_above_measured_percent": 20.0, "vCPU_hours": 0.19, "longest_run": "Our DFT code, PBE relaxation (16 atoms, 50 k-points, 31 steps): 86 s on 4 vCPUs (AMD EPYC)"}, {"method": "PBE", "program": "VASP 6.6.1", "caution": "Some of these results are doubtful; see the notes after them.", "values": {"formation energy": -1.917}, "minus_measured": {"formation energy": 0.014}, "volume_above_measured_percent": 19.7}, {"method": "PBEsol", "program": "our DFT code", "values": {"formation energy": -1.938}, "minus_measured": {"formation energy": -0.007}, "volume_above_measured_percent": 8.9, "vCPU_hours": 0.19, "longest_run": "Our DFT code, PBEsol relaxation (16 atoms, 50 k-points, 23 steps): 1.9 min on 4 vCPUs (AMD EPYC)"}, {"method": "PBEsol", "program": "VASP 6.6.1", "values": {"formation energy": -1.945}, "minus_measured": {"formation energy": -0.014}, "volume_above_measured_percent": 9.0}, {"method": "revPBE", "program": "our DFT code", "caution": "Some of these results are doubtful; see the notes after them.", "values": {"formation energy": -1.805}, "minus_measured": {"formation energy": 0.126}, "volume_above_measured_percent": 36.7, "vCPU_hours": 0.16, "longest_run": "Our DFT code, revPBE relaxation, unconverged (16 atoms, 50 k-points, 30 steps): 87 s on 4 vCPUs (AMD EPYC)"}, {"method": "RPBE", "program": "our DFT code", "caution": "Some of these results are doubtful; see the notes after them.", "values": {"formation energy": -1.809}, "minus_measured": {"formation energy": 0.122}, "volume_above_measured_percent": 32.5, "vCPU_hours": 0.18, "longest_run": "Our DFT code, RPBE relaxation (16 atoms, 50 k-points, 30 steps): 93 s on 4 vCPUs (AMD EPYC)"}], "GGAs with dispersion forces": [{"method": "BEEF-vdW", "program": "VASP 6.6.1", "values": {"formation energy": -1.913}, "minus_measured": {"formation energy": 0.018}, "volume_above_measured_percent": 13.2}, {"method": "optB86b-vdW", "program": "VASP 6.6.1", "values": {"formation energy": -2.033}, "minus_measured": {"formation energy": -0.102}, "volume_above_measured_percent": 0.6}, {"method": "optB88-vdW", "program": "VASP 6.6.1", "values": {"formation energy": -2.123}, "minus_measured": {"formation energy": -0.192}, "volume_above_measured_percent": 1.2}, {"method": "PBE+D3", "program": "our DFT code", "caution": "Some of these results are doubtful; see the notes after them.", "values": {"formation energy": -1.924}, "minus_measured": {"formation energy": 0.007}, "volume_above_measured_percent": 2.9, "vCPU_hours": 0.15, "longest_run": "Our DFT code, PBE+D3 relaxation, unconverged (16 atoms, 50 k-points, 30 steps): 74 s on 4 vCPUs (AMD EPYC)"}, {"method": "rev-vdW-DF2", "program": "VASP 6.6.1", "values": {"formation energy": -2.022}, "minus_measured": {"formation energy": -0.091}, "volume_above_measured_percent": 1.5}, {"method": "revPBE+D3", "program": "our DFT code", "caution": "Some of these results are doubtful; see the notes after them.", "values": {"formation energy": -1.823}, "minus_measured": {"formation energy": 0.108}, "volume_above_measured_percent": 0.9, "vCPU_hours": 0.17, "longest_run": "Our DFT code, revPBE+D3 relaxation, unconverged (16 atoms, 50 k-points, 30 steps): 77 s on 4 vCPUs (AMD EPYC)"}, {"method": "rVV10", "program": "VASP 6.6.1", "values": {"formation energy": -2.082}, "minus_measured": {"formation energy": -0.151}, "volume_above_measured_percent": 1.9}, {"method": "vdW-DF-cx", "program": "VASP 6.6.1", "values": {"formation energy": -1.961}, "minus_measured": {"formation energy": -0.03}, "volume_above_measured_percent": 2.0}, {"method": "vdW-DF2", "program": "VASP 6.6.1", "values": {"formation energy": -2.235}, "minus_measured": {"formation energy": -0.304}, "volume_above_measured_percent": 8.9}, {"method": "vdW-DF3-opt2", "program": "VASP 6.6.1", "values": {"formation energy": -2.055}, "minus_measured": {"formation energy": -0.124}, "volume_above_measured_percent": 0.2}, {"method": "BEEF-vdW, with its ensemble's spread", "program": "VASP 6.6.1", "relaxed_again_from": "r²SCAN+rVV10", "uncertainty_of_the_calculation": {"formation energy": 0.22}, "values": {"formation energy": -1.913}, "minus_measured": {"formation energy": 0.018}}], "meta-GGAs": [{"method": "LAK", "program": "VASP 6.6.1", "values": {"formation energy": -2.143}, "minus_measured": {"formation energy": -0.212}, "volume_above_measured_percent": 2.3}, {"method": "MS2", "program": "VASP 6.6.1", "values": {"formation energy": -1.895}, "minus_measured": {"formation energy": 0.036}, "volume_above_measured_percent": 6.9}, {"method": "revTPSS", "program": "VASP 6.6.1", "notes": ["In our tests this functional took one or more elements, which it isn't run on, to energies that seem too low by over 0.1 eV per atom. A compound could do the same."], "caution": "Some of these results are doubtful; see the notes after them.", "values": {"formation energy": -1.825}, "minus_measured": {"formation energy": 0.106}, "volume_above_measured_percent": 26.8}, {"method": "r²SCAN", "program": "our DFT code", "values": {"formation energy": -2.041, "cohesive energy": 5.58}, "minus_measured": {"formation energy": -0.11, "cohesive energy": 0.01}, "volume_above_measured_percent": 2.4, "vCPU_hours": 0.13, "longest_run": "Our DFT code, r²SCAN relaxation (16 atoms, 50 k-points, 12 steps): 46 s on 4 vCPUs (AMD EPYC)"}, {"method": "r²SCAN", "program": "VASP 6.6.1", "values": {"formation energy": -2.052, "cohesive energy": 5.56}, "minus_measured": {"formation energy": -0.121, "cohesive energy": -0.01}, "volume_above_measured_percent": 2.5}, {"method": "r²SCAN", "program": "ABINIT 10.8.3", "notes": ["With this program's PAW files, the formation energies of some oxides, nitrides and fluorides lay 0.04 to 0.07 eV per atom from another program's in tests."], "values": {"formation energy": -2.032}, "minus_measured": {"formation energy": -0.101}, "volume_above_measured_percent": 2.5}, {"method": "r²SCAN+D3", "program": "our DFT code", "caution": "Some of these results are doubtful; see the notes after them.", "values": {"formation energy": -2.037}, "minus_measured": {"formation energy": -0.106}, "volume_above_measured_percent": -1.2, "vCPU_hours": 0.23, "longest_run": "Our DFT code, r²SCAN+D3 relaxation (16 atoms, 50 k-points, 14 steps): 1.9 min on 4 vCPUs (AMD EPYC)"}, {"method": "r²SCAN+D4", "program": "our DFT code", "values": {"formation energy": -2.07}, "minus_measured": {"formation energy": -0.139}, "volume_above_measured_percent": -1.0, "vCPU_hours": 0.14, "longest_run": "Our DFT code, r²SCAN+D4 relaxation (16 atoms, 50 k-points, 13 steps): 59 s on 4 vCPUs (AMD EPYC)"}, {"method": "r²SCAN+rVV10", "program": "our DFT code", "values": {"formation energy": -2.07, "cohesive energy": 5.71}, "minus_measured": {"formation energy": -0.139, "cohesive energy": 0.14}, "volume_above_measured_percent": -2.6, "vCPU_hours": 0.4, "longest_run": "Our DFT code, r²SCAN+rVV10 relaxation (16 atoms, 50 k-points, 14 steps): 63 s on 16 vCPUs (AMD EPYC)"}, {"method": "SCAN", "program": "VASP 6.6.1", "values": {"formation energy": -2.055}, "minus_measured": {"formation energy": -0.124}, "volume_above_measured_percent": 2.2}], "functionals with a Hubbard U": [{"method": "PBE+U", "program": "our DFT code", "is_fitted_to_such_measurements": true, "notes": ["The reference energies of O₂, F₂, Cl₂ and each metal with a U, and most values of U, were fitted to measured formation enthalpies, which may have included this crystal's."], "caution": "Some of these results are doubtful; see the notes after them.", "values": {"formation energy": -1.902}, "minus_measured": {"formation energy": 0.029}, "volume_above_measured_percent": 19.6, "vCPU_hours": 0.23, "longest_run": "Our DFT code, PBE+U relaxation (16 atoms, 50 k-points, 26 steps): 93 s on 4 vCPUs (AMD EPYC)"}], "hybrid functionals": [{"method": "B3LYP", "program": "our DFT code", "caution": "Some of these results are doubtful; see the notes after them.", "values": {"formation energy": -2.054}, "minus_measured": {"formation energy": -0.123}, "volume_above_measured_percent": 19.2, "vCPU_hours": 2.1, "longest_run": "Our DFT code, B3LYP relaxation (16 atoms, 30 k-points, 17 steps): 5.8 min on 16 vCPUs (AMD EPYC)"}, {"method": "HSE06", "program": "our DFT code", "caution": "Some of these results are doubtful; see the notes after them.", "values": {"formation energy": -1.853}, "minus_measured": {"formation energy": 0.078}, "volume_above_measured_percent": 15.1, "vCPU_hours": 2.1, "longest_run": "Our DFT code, HSE06 relaxation (16 atoms, 30 k-points, 15 steps): 5.7 min on 16 vCPUs (AMD EPYC)"}, {"method": "HSE06", "program": "VASP 6.6.1", "caution": "Some of these results are doubtful; see the notes after them.", "values": {"formation energy": -1.86}, "minus_measured": {"formation energy": 0.071}, "volume_above_measured_percent": 15.4}, {"method": "HSE06+D3", "program": "our DFT code", "caution": "Some of these results are doubtful; see the notes after them.", "values": {"formation energy": -1.781}, "minus_measured": {"formation energy": 0.15}, "volume_above_measured_percent": -0.9, "vCPU_hours": 1.5, "longest_run": "Our DFT code, HSE06+D3 relaxation (16 atoms, 30 k-points, 7 steps): 2.7 min on 16 vCPUs (AMD EPYC)"}, {"method": "HSEsol", "program": "our DFT code", "values": {"formation energy": -1.891}, "minus_measured": {"formation energy": 0.04}, "volume_above_measured_percent": 6.6, "vCPU_hours": 1.8, "longest_run": "Our DFT code, HSEsol relaxation (16 atoms, 30 k-points, 14 steps): 4.6 min on 16 vCPUs (AMD EPYC)"}, {"method": "PBE0", "program": "our DFT code", "caution": "Some of these results are doubtful; see the notes after them.", "values": {"formation energy": -1.863}, "minus_measured": {"formation energy": 0.068}, "volume_above_measured_percent": 15.3, "vCPU_hours": 2.0, "longest_run": "Our DFT code, PBE0 relaxation (16 atoms, 30 k-points, 15 steps): 5.5 min on 16 vCPUs (AMD EPYC)"}, {"method": "r²SCAN0", "program": "our DFT code", "values": {"formation energy": -1.947}, "minus_measured": {"formation energy": -0.016}, "volume_above_measured_percent": 1.6, "vCPU_hours": 1.3, "longest_run": "Our DFT code, r²SCAN0 relaxation (16 atoms, 30 k-points, 8 steps): 3.4 min on 16 vCPUs (AMD EPYC)"}, {"method": "r²SCANh", "program": "our DFT code", "values": {"formation energy": -2.002}, "minus_measured": {"formation energy": -0.071}, "volume_above_measured_percent": 2.2, "vCPU_hours": 0.87, "longest_run": "Our DFT code, r²SCANh relaxation (16 atoms, 30 k-points, 7 steps): 1.9 min on 16 vCPUs (AMD EPYC)"}], "the RPA": [{"method": "RPA", "program": "VASP 6.6.1", "structure_from": "r²SCAN+rVV10", "uncertainty_of_the_calculation": {"formation energy": 0.03, "cohesive energy": 0.06}, "notes": ["The RPA's orbitals, r²SCAN's and not PBEsol's, were chosen here partly because they matched measured energies and volumes slightly better, in tests that may have included this crystal."], "values": {"formation energy": -1.88, "cohesive energy": 5.31}, "minus_measured": {"formation energy": 0.05, "cohesive energy": -0.26}}], "quantum Monte Carlo and coupled clusters": [{"method": "diffusion Monte Carlo", "program": "QMCPACK 4.4.0; Quantum ESPRESSO 7.5", "structure_from": "r²SCAN+rVV10", "uncertainty_of_the_calculation": {"cohesive energy": 0.09}, "notes": ["In our tests, compounds of Nb, Mo, Rh, Pd, W and Pt were bound too weakly, by up to 1.5 eV for each such atom, so the cohesive energy of MoO₃ may be up to 0.38 eV per atom too low, beyond its error."], "values": {"cohesive energy": 5.4}, "minus_measured": {"cohesive energy": -0.17}}]}, "without_a_value": [{"methods": ["AM05 in VASP"], "why": "It gave no result. The electrons did not reach self-consistency."}, {"methods": ["r²SCAN-L in VASP"], "why": "Our set-up doesn't run it."}, {"methods": ["OFR2 in VASP"], "why": "Our set-up doesn't run it."}, {"methods": ["AFQMC on cohesion"], "why": "It gave no result. Our DFT code calculated the energy by auxiliary-field quantum Monte Carlo (AFQMC) for the structure that r²SCAN+rVV10 relaxed, in a supercell of 16 atoms at one k-point, with a basis made from PBEsol's orbitals. VASP carried it to the infinite crystal by the random-phase approximation (RPA) on Hartree–Fock orbitals. There is no value, since the walk, which has no constraint, lost its mean phase in this supercell, so that its energy may be off by more than its error. Its energies give a cohesive energy of 5.54 ± 0.13 eV per atom, which is too unsure to count as a value. On the same structure, Hartree–Fock gives 2.09 eV per atom, and with the RPA's correlation on its orbitals it gives 4.63."}], "notes_on_the_results": {"notes_on_several_methods": [{"methods": ["BLYP", "PBE", "revPBE", "RPBE", "revTPSS", "PBE+U", "B3LYP", "HSE06", "PBE0"], "note": "Its relaxation moved far from the starting structure, so its bonding may differ from the real crystal's."}, {"methods": ["BLYP", "revPBE", "RPBE", "revTPSS"], "note": "Its layers, chains or molecules are all but unbound in this functional, so its volume probably depends on where the relaxation stopped."}, {"methods": ["PBE+D3", "revPBE+D3", "r²SCAN+D3", "HSE06+D3"], "note": "D3's coefficients change steeply with this crystal's size, which may have given it a false cell, energy, modulus or magnetic order."}]}}